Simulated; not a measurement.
{"formula": "InCl", "space_group": "P2_13", "property": "cell", "units": {"volume": "Å³ per atom", "a": "Å"}, "notes": ["The measured volume is a single paper's, mostly at room temperature, and other papers' can differ from it by 1 or 2%.", "A calculated cell leaves out zero-point and thermal expansion, unless its method names them.", "The starting structure is a measured one from the Crystallography Open Database, with 64 atoms in the primitive cell.", "A method without structure_from relaxed the crystal itself. Its time sums all of its runs on this crystal, with any search of magnetic orders. A method with structure_from starts from that ground state, whose runs its time leaves out, and so does one with relaxed_again_from, which then relaxes the crystal by its own method. Runs on elements and free atoms, which many crystals share, are mostly left out too. Machines differ, so like runs' times can differ severalfold. K-points are counted before symmetry."], "caution": "Some of these results are doubtful; see the notes after them.", "measured": [{"quantity": "volume", "value": 29.56, "conditions": "at an unlisted temperature", "source": "Acta Crystallographica 20, 905, 1966; COD 2310999"}, {"quantity": "a", "value": 12.368, "conditions": "at an unlisted temperature", "source": "Acta Crystallographica 20, 905, 1966; COD 2310999"}], "calculated": {"learned potentials": [{"method": "MACE-MPA-0 (a learned potential that was trained on PBE), at its own relaxed structure and not DFT's", "program": "UPET 0.3.1; MACE 0.3.16; ASE 3.30", "calculation": "a look by learned potentials", "values": {"volume": 32.03}, "minus_measured": {"volume": 2.47}, "vCPU_hours": 0.93, "longest_run": "The learned potentials MACE-MPA-0, PET-MAD, PET-OMat and PET-OMATPES, relaxation in each (160 atoms): 2.8 min on 4 vCPUs (AMD EPYC)", "time_is_shared_with": ["PET-MAD", "PET-OMATPES", "PET-OMat"]}, {"method": "PET-MAD (a learned potential that was trained on r²SCAN), at its own relaxed structure and not DFT's", "program": "UPET 0.3.1; MACE 0.3.16; ASE 3.30", "calculation": "a look by learned potentials", "values": {"volume": 29.16}, "minus_measured": {"volume": -0.4}, "vCPU_hours": 0.93, "longest_run": "The learned potentials MACE-MPA-0, PET-MAD, PET-OMat and PET-OMATPES, relaxation in each (160 atoms): 2.8 min on 4 vCPUs (AMD EPYC)", "time_is_shared_with": ["PET-OMATPES", "PET-OMat", "MACE-MPA-0"]}, {"method": "PET-OMat (a learned potential that was trained on PBE), at its own relaxed structure and not DFT's", "program": "UPET 0.3.1; MACE 0.3.16; ASE 3.30", "calculation": "a look by learned potentials", "values": {"volume": 31.01}, "minus_measured": {"volume": 1.45}, "vCPU_hours": 0.93, "longest_run": "The learned potentials MACE-MPA-0, PET-MAD, PET-OMat and PET-OMATPES, relaxation in each (160 atoms): 2.8 min on 4 vCPUs (AMD EPYC)", "time_is_shared_with": ["PET-MAD", "PET-OMATPES", "MACE-MPA-0"]}, {"method": "PET-OMATPES (a learned potential that was trained on r²SCAN), at its own relaxed structure and not DFT's", "program": "UPET 0.3.1; MACE 0.3.16; ASE 3.30", "calculation": "a look by learned potentials", "values": {"volume": 29.58}, "minus_measured": {"volume": 0.02}, "vCPU_hours": 0.93, "longest_run": "The learned potentials MACE-MPA-0, PET-MAD, PET-OMat and PET-OMATPES, relaxation in each (160 atoms): 2.8 min on 4 vCPUs (AMD EPYC)", "time_is_shared_with": ["PET-MAD", "PET-OMat", "MACE-MPA-0"]}], "the local density approximation": [{"method": "LDA", "program": "our DFT code", "values": {"volume": 25.79, "a": 11.819}, "minus_measured": {"volume": -3.77, "a": -0.549}, "volume_above_measured_percent": -12.7, "vCPU_hours": 0.7, "longest_run": "Our DFT code, LDA single point with band energies (64 atoms, 2×2×2 k-mesh, bands at 28 k-points): 54 s on 16 vCPUs (AMD EPYC)"}], "GGAs": [{"method": "AM05", "program": "VASP 6.6.1", "values": {"volume": 28.9, "a": 12.275}, "minus_measured": {"volume": -0.66, "a": -0.093}, "volume_above_measured_percent": -2.2}, {"method": "BLYP", "program": "our DFT code", "caution": "Some of these results are doubtful; see the notes after them.", "values": {"volume": 38.77, "a": 13.538}, "minus_measured": {"volume": 9.21, "a": 1.17}, "volume_above_measured_percent": 31.2, "vCPU_hours": 1.0, "longest_run": "Our DFT code, BLYP single point with band energies (64 atoms, 4 k-points, bands at 24 k-points): 81 s on 16 vCPUs (Intel Xeon)"}, {"method": "PBE", "program": "VASP 6.6.1", "values": {"volume": 31.18, "a": 12.59}, "minus_measured": {"volume": 1.62, "a": 0.222}, "volume_above_measured_percent": 5.5}, {"method": "PBE", "program": "our DFT code", "values": {"volume": 31.24, "a": 12.598}, "minus_measured": {"volume": 1.68, "a": 0.23}, "volume_above_measured_percent": 5.7, "vCPU_hours": 1.2, "longest_run": "Our DFT code, PBE single point with band energies (64 atoms, 2×2×2 k-mesh, bands at 14 k-points): 47 s on 16 vCPUs (AMD EPYC)"}, {"method": "PBEsol", "program": "our DFT code", "values": {"volume": 27.39, "a": 12.057}, "minus_measured": {"volume": -2.17, "a": -0.311}, "volume_above_measured_percent": -7.4, "vCPU_hours": 0.97, "longest_run": "Our DFT code, PBEsol single point with band energies (64 atoms, 2×2×2 k-mesh, bands at 28 k-points): 60 s on 16 vCPUs (AMD EPYC)"}, {"method": "PBEsol", "program": "VASP 6.6.1", "values": {"volume": 27.38, "a": 12.057}, "minus_measured": {"volume": -2.18, "a": -0.311}, "volume_above_measured_percent": -7.4}, {"method": "revPBE", "program": "our DFT code", "caution": "Some of these results are doubtful; see the notes after them.", "values": {"volume": 39.85, "a": 13.662}, "minus_measured": {"volume": 10.29, "a": 1.294}, "volume_above_measured_percent": 34.8, "vCPU_hours": 0.86, "longest_run": "Our DFT code, revPBE single point with band energies (64 atoms, 4 k-points, bands at 24 k-points): 63 s on 16 vCPUs (AMD EPYC)"}, {"method": "RPBE", "program": "our DFT code", "caution": "Some of these results are doubtful; see the notes after them.", "values": {"volume": 46.02, "a": 14.334}, "minus_measured": {"volume": 16.46, "a": 1.966}, "volume_above_measured_percent": 55.7, "vCPU_hours": 1.5, "longest_run": "Our DFT code, RPBE relaxation (64 atoms, 2×2×2 k-mesh, 11 steps): 1.8 min on 16 vCPUs (Intel Xeon)"}], "GGAs with dispersion forces": [{"method": "BEEF-vdW", "program": "VASP 6.6.1", "values": {"volume": 33.83, "a": 12.936}, "minus_measured": {"volume": 4.27, "a": 0.568}, "volume_above_measured_percent": 14.4}, {"method": "optB86b-vdW", "program": "VASP 6.6.1", "values": {"volume": 28.66, "a": 12.241}, "minus_measured": {"volume": -0.9, "a": -0.127}, "volume_above_measured_percent": -3.0}, {"method": "optB88-vdW", "program": "VASP 6.6.1", "values": {"volume": 29.64, "a": 12.379}, "minus_measured": {"volume": 0.08, "a": 0.011}, "volume_above_measured_percent": 0.3}, {"method": "PBE+D3", "program": "our DFT code", "values": {"volume": 28.66, "a": 12.241}, "minus_measured": {"volume": -0.9, "a": -0.127}, "volume_above_measured_percent": -3.1, "vCPU_hours": 0.92, "longest_run": "Our DFT code, PBE+D3 single point with band energies (64 atoms, 2×2×2 k-mesh, bands at 14 k-points): 39 s on 16 vCPUs (AMD EPYC)"}, {"method": "rev-vdW-DF2", "program": "VASP 6.6.1", "values": {"volume": 29.09, "a": 12.303}, "minus_measured": {"volume": -0.47, "a": -0.065}, "volume_above_measured_percent": -1.6}, {"method": "revPBE+D3", "program": "our DFT code", "values": {"volume": 28.82, "a": 12.264}, "minus_measured": {"volume": -0.74, "a": -0.104}, "volume_above_measured_percent": -2.5, "vCPU_hours": 0.91, "longest_run": "Our DFT code, revPBE+D3 single point with band energies (64 atoms, 2×2×2 k-mesh, bands at 16 k-points): 42 s on 16 vCPUs (AMD EPYC)"}, {"method": "rVV10", "program": "VASP 6.6.1", "values": {"volume": 29.61, "a": 12.375}, "minus_measured": {"volume": 0.05, "a": 0.007}, "volume_above_measured_percent": 0.2}, {"method": "vdW-DF-cx", "program": "VASP 6.6.1", "values": {"volume": 27.84, "a": 12.122}, "minus_measured": {"volume": -1.72, "a": -0.246}, "volume_above_measured_percent": -5.8}, {"method": "vdW-DF2", "program": "VASP 6.6.1", "values": {"volume": 34.77, "a": 13.055}, "minus_measured": {"volume": 5.21, "a": 0.687}, "volume_above_measured_percent": 17.6}, {"method": "vdW-DF3-opt2", "program": "VASP 6.6.1", "values": {"volume": 28.67, "a": 12.242}, "minus_measured": {"volume": -0.89, "a": -0.126}, "volume_above_measured_percent": -3.0}], "meta-GGAs": [{"method": "MS2", "program": "VASP 6.6.1", "values": {"volume": 28.33, "a": 12.194}, "minus_measured": {"volume": -1.23, "a": -0.174}, "volume_above_measured_percent": -4.2}, {"method": "revTPSS", "program": "VASP 6.6.1", "values": {"volume": 28.05, "a": 12.154}, "minus_measured": {"volume": -1.51, "a": -0.214}, "volume_above_measured_percent": -5.1}, {"method": "r²SCAN", "program": "our DFT code", "values": {"volume": 29.49, "a": 12.358}, "minus_measured": {"volume": -0.07, "a": -0.01}, "volume_above_measured_percent": -0.2, "vCPU_hours": 1.8, "longest_run": "Our DFT code, r²SCAN relaxation (64 atoms, 2×2×2 k-mesh, 9 steps): 1.7 min on 16 vCPUs (AMD EPYC)"}, {"method": "r²SCAN", "program": "ABINIT 10.8.3", "values": {"volume": 29.5, "a": 12.36}, "minus_measured": {"volume": -0.06, "a": -0.008}, "volume_above_measured_percent": -0.2}, {"method": "r²SCAN+D3", "program": "our DFT code", "values": {"volume": 28.35, "a": 12.196}, "minus_measured": {"volume": -1.21, "a": -0.172}, "volume_above_measured_percent": -4.1, "vCPU_hours": 1.6, "longest_run": "Our DFT code, r²SCAN+D3 single point with band energies (64 atoms, 2×2×2 k-mesh, bands at 25 k-points): 1.8 min on 16 vCPUs (Intel Xeon)"}, {"method": "r²SCAN+D4", "program": "our DFT code", "values": {"volume": 30.2, "a": 12.457}, "minus_measured": {"volume": 0.64, "a": 0.089}, "volume_above_measured_percent": 2.2, "vCPU_hours": 1.2, "longest_run": "Our DFT code, r²SCAN+D4 relaxation (64 atoms, 2×2×2 k-mesh, 18 steps): 2.4 min on 16 vCPUs (Intel Xeon)"}, {"method": "r²SCAN+rVV10", "program": "our DFT code", "values": {"volume": 28.01, "a": 12.148}, "minus_measured": {"volume": -1.55, "a": -0.22}, "volume_above_measured_percent": -5.2, "vCPU_hours": 1.7, "longest_run": "Our DFT code, r²SCAN+rVV10 single point (64 atoms, 2×2×2 k-mesh, spin-polarised): 75 s on 16 vCPUs (Intel Xeon)"}, {"method": "SCAN", "program": "VASP 6.6.1", "values": {"volume": 29.48, "a": 12.357}, "minus_measured": {"volume": -0.08, "a": -0.011}, "volume_above_measured_percent": -0.3}], "hybrid functionals": [{"method": "B3LYP", "program": "our DFT code", "caution": "Some of these results are doubtful; see the notes after them.", "values": {"volume": 36.7, "a": 13.293}, "minus_measured": {"volume": 7.14, "a": 0.925}, "volume_above_measured_percent": 24.2, "vCPU_hours": 3.1, "longest_run": "Our DFT code, B3LYP relaxation (64 atoms, 4 k-points, 7 steps): 1.9 min on 32 vCPUs (AMD EPYC)"}, {"method": "HSE06", "program": "our DFT code", "values": {"volume": 31.03, "a": 12.569}, "minus_measured": {"volume": 1.47, "a": 0.201}, "volume_above_measured_percent": 5.0, "vCPU_hours": 3.3, "longest_run": "Our DFT code, HSE06 relaxation (64 atoms, 4 k-points, 6 steps): 3.0 min on 32 vCPUs (Intel Xeon)"}, {"method": "HSE06+D3", "program": "our DFT code", "values": {"volume": 27.87, "a": 12.128}, "minus_measured": {"volume": -1.69, "a": -0.24}, "volume_above_measured_percent": -5.7, "vCPU_hours": 3.8, "longest_run": "Our DFT code, HSE06 single point with band energies (64 atoms, 4 k-points, bands at 3 k-points): 2.3 min on 32 vCPUs (AMD EPYC)"}, {"method": "HSEsol", "program": "our DFT code", "values": {"volume": 28.05, "a": 12.153}, "minus_measured": {"volume": -1.51, "a": -0.215}, "volume_above_measured_percent": -5.1, "vCPU_hours": 100, "longest_run": "Our DFT code, HSEsol relaxation (64 atoms, 4 k-points, 8 steps): 2.7 h on 32 vCPUs (Intel Xeon)"}, {"method": "PBE0", "program": "our DFT code", "values": {"volume": 30.82, "a": 12.542}, "minus_measured": {"volume": 1.26, "a": 0.174}, "volume_above_measured_percent": 4.3, "vCPU_hours": 5.8, "longest_run": "Our DFT code, PBE0 relaxation (64 atoms, 4 k-points, 5 steps): 4.5 min on 32 vCPUs (AMD EPYC)"}, {"method": "r²SCAN0", "program": "our DFT code", "values": {"volume": 30.06, "a": 12.437}, "minus_measured": {"volume": 0.5, "a": 0.069}, "volume_above_measured_percent": 1.7, "vCPU_hours": 6.2, "longest_run": "Our DFT code, r²SCAN0 relaxation (64 atoms, 4 k-points, 5 steps): 5.2 min on 32 vCPUs (Intel Xeon)"}, {"method": "r²SCANh", "program": "our DFT code", "values": {"volume": 29.72, "a": 12.39}, "minus_measured": {"volume": 0.16, "a": 0.022}, "volume_above_measured_percent": 0.5, "vCPU_hours": 4.8, "longest_run": "Our DFT code, r²SCANh single point with band energies (64 atoms, 4 k-points, bands at 3 k-points): 4.8 min on 32 vCPUs (AMD EPYC)"}]}, "without_a_value": [{"methods": ["HSE06 in VASP", "LAK in VASP", "r²SCAN in VASP"], "why": "It gave no result. It was stopped before it finished."}, {"methods": ["r²SCAN-L in VASP"], "why": "Our set-up doesn't run it."}, {"methods": ["OFR2 in VASP"], "why": "Our set-up doesn't run it."}], "notes_on_the_results": {"notes_on_several_methods": [{"methods": ["BLYP", "revPBE", "RPBE", "B3LYP"], "note": "Its relaxation moved far from the starting structure, so its bonding may differ from the real crystal's."}]}}